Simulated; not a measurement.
{"formula": "RuAl", "space_group": "Pm-3m", "property": "cell", "units": {"volume": "Å³ per atom", "a": "Å"}, "notes": ["The measured volume is a single paper's, mostly at room temperature, and other papers' can differ from it by 1 or 2%.", "A calculated cell leaves out zero-point and thermal expansion, unless its method names them.", "The starting structure is a measured one from the Crystallography Open Database, with 2 atoms in the primitive cell.", "Each ground state has the lowest of a few collinear magnetic orders, which needn't be the real crystal's.", "A method without structure_from relaxed the crystal itself. Its time sums all of its runs on this crystal, with any search of magnetic orders. A method with structure_from starts from that ground state, whose runs its time leaves out, and so does one with relaxed_again_from, which then relaxes the crystal by its own method. Runs on elements and free atoms, which many crystals share, are mostly left out too. Machines differ, so like runs' times can differ severalfold. K-points are counted before symmetry."], "measured": [{"quantity": "volume", "value": 13.39, "conditions": "at an unlisted temperature", "source": "Acta Metallurgica 41, 863, 1993; COD 1527371"}, {"quantity": "a", "value": 2.992, "conditions": "at an unlisted temperature", "source": "Acta Metallurgica 41, 863, 1993; COD 1527371"}], "calculated": {"learned potentials": [{"method": "MACE-MPA-0 (a learned potential that was trained on PBE), at its own relaxed structure and not DFT's", "program": "UPET 0.3.1; MACE 0.3.16; ASE 3.30", "calculation": "a look by learned potentials", "values": {"volume": 13.63}, "minus_measured": {"volume": 0.24}, "vCPU_hours": 0.12, "longest_run": "The learned potentials MACE-MPA-0, PET-MAD, PET-OMat and PET-OMATPES, relaxation in each (5 atoms): 21 s on 4 vCPUs (Intel Xeon)", "time_is_shared_with": ["PET-MAD", "PET-OMATPES", "PET-OMat"]}, {"method": "PET-MAD (a learned potential that was trained on r²SCAN), at its own relaxed structure and not DFT's", "program": "UPET 0.3.1; MACE 0.3.16; ASE 3.30", "calculation": "a look by learned potentials", "values": {"volume": 13.24}, "minus_measured": {"volume": -0.15}, "vCPU_hours": 0.12, "longest_run": "The learned potentials MACE-MPA-0, PET-MAD, PET-OMat and PET-OMATPES, relaxation in each (5 atoms): 21 s on 4 vCPUs (Intel Xeon)", "time_is_shared_with": ["PET-OMATPES", "PET-OMat", "MACE-MPA-0"]}, {"method": "PET-OMat (a learned potential that was trained on PBE), at its own relaxed structure and not DFT's", "program": "UPET 0.3.1; MACE 0.3.16; ASE 3.30", "calculation": "a look by learned potentials", "values": {"volume": 13.56}, "minus_measured": {"volume": 0.17}, "vCPU_hours": 0.12, "longest_run": "The learned potentials MACE-MPA-0, PET-MAD, PET-OMat and PET-OMATPES, relaxation in each (5 atoms): 21 s on 4 vCPUs (Intel Xeon)", "time_is_shared_with": ["PET-MAD", "PET-OMATPES", "MACE-MPA-0"]}, {"method": "PET-OMATPES (a learned potential that was trained on r²SCAN), at its own relaxed structure and not DFT's", "program": "UPET 0.3.1; MACE 0.3.16; ASE 3.30", "calculation": "a look by learned potentials", "values": {"volume": 13.28}, "minus_measured": {"volume": -0.11}, "vCPU_hours": 0.12, "longest_run": "The learned potentials MACE-MPA-0, PET-MAD, PET-OMat and PET-OMATPES, relaxation in each (5 atoms): 21 s on 4 vCPUs (Intel Xeon)", "time_is_shared_with": ["PET-MAD", "PET-OMat", "MACE-MPA-0"]}], "the local density approximation": [{"method": "LDA", "program": "our DFT code", "values": {"volume": 12.88, "a": 2.954}, "minus_measured": {"volume": -0.51, "a": -0.038}, "volume_above_measured_percent": -3.8, "magnetic_order": "none", "vCPU_hours": 0.043, "longest_run": "Our DFT code, LDA relaxation (2 atoms, 8,788 k-points, 4 steps): 12 s on 4 vCPUs (Intel Xeon)"}], "GGAs": [{"method": "AM05", "program": "VASP 6.6.1", "values": {"volume": 13.15, "a": 2.974}, "minus_measured": {"volume": -0.24, "a": -0.018}, "volume_above_measured_percent": -1.8, "magnetic_order": "none"}, {"method": "BLYP", "program": "our DFT code", "values": {"volume": 14.0, "a": 3.037}, "minus_measured": {"volume": 0.61, "a": 0.045}, "volume_above_measured_percent": 4.6, "magnetic_order": "none", "vCPU_hours": 0.047, "longest_run": "Our DFT code, BLYP relaxation (2 atoms, 8,788 k-points, 3 steps): 10 s on 4 vCPUs (Intel Xeon)"}, {"method": "PBE", "program": "VASP 6.6.1", "values": {"volume": 13.55, "a": 3.004}, "minus_measured": {"volume": 0.16, "a": 0.012}, "volume_above_measured_percent": 1.2, "magnetic_order": "none"}, {"method": "PBE", "program": "our DFT code", "values": {"volume": 13.55, "a": 3.004}, "minus_measured": {"volume": 0.16, "a": 0.012}, "volume_above_measured_percent": 1.2, "magnetic_order": "none", "vCPU_hours": 0.027, "longest_run": "Our DFT code, PBE single point (4 atoms, 1,024 k-points, spin-polarised, light settings): 5 s on 4 vCPUs (AMD EPYC)"}, {"method": "PBEsol", "program": "our DFT code", "values": {"volume": 13.18, "a": 2.976}, "minus_measured": {"volume": -0.21, "a": -0.016}, "volume_above_measured_percent": -1.6, "magnetic_order": "none", "vCPU_hours": 0.04, "longest_run": "Our DFT code, PBEsol relaxation (2 atoms, 8,788 k-points, 4 steps): 11 s on 4 vCPUs (Intel Xeon)"}, {"method": "PBEsol", "program": "VASP 6.6.1", "values": {"volume": 13.19, "a": 2.977}, "minus_measured": {"volume": -0.2, "a": -0.015}, "volume_above_measured_percent": -1.5, "magnetic_order": "none"}, {"method": "revPBE", "program": "our DFT code", "values": {"volume": 13.73, "a": 3.017}, "minus_measured": {"volume": 0.34, "a": 0.025}, "volume_above_measured_percent": 2.5, "magnetic_order": "none", "vCPU_hours": 0.053, "longest_run": "Our DFT code, revPBE single point (4 atoms, 1,024 k-points, spin-polarised, light settings): 13 s on 4 vCPUs (Intel Xeon)"}, {"method": "RPBE", "program": "our DFT code", "values": {"volume": 13.79, "a": 3.021}, "minus_measured": {"volume": 0.4, "a": 0.029}, "volume_above_measured_percent": 3.0, "magnetic_order": "none", "vCPU_hours": 0.054, "longest_run": "Our DFT code, RPBE relaxation (2 atoms, 3,456 k-points, 5 steps): 8 s on 4 vCPUs (Intel Xeon)"}, {"method": "PBEsol, at 300 K with vibrations, on the crystal relaxed again in that", "program": "Our DFT code; the learned potential PET-OMAD; the learned potential PET-MAD; the learned potential PET-OMat", "relaxed_again_from": "r²SCAN", "calculation": "quasi-harmonic phonons", "notes": ["Learned potentials only chose its wavevectors and screened its stability."], "values": {"volume": 13.3}, "details": {"volume": "and 13.18 without them"}, "minus_measured": {"volume": -0.09}, "vCPU_hours": 0.22, "longest_run": "Our DFT code, PBEsol single point (8 atoms, 280 k-points): 19 s on 4 vCPUs (Intel Xeon)"}], "GGAs with dispersion forces": [{"method": "BEEF-vdW", "program": "VASP 6.6.1", "values": {"volume": 13.63, "a": 3.01}, "minus_measured": {"volume": 0.24, "a": 0.018}, "volume_above_measured_percent": 1.8, "magnetic_order": "none"}, {"method": "optB86b-vdW", "program": "VASP 6.6.1", "values": {"volume": 13.36, "a": 2.99}, "minus_measured": {"volume": -0.03, "a": -0.002}, "volume_above_measured_percent": -0.2, "magnetic_order": "none"}, {"method": "optB88-vdW", "program": "VASP 6.6.1", "values": {"volume": 13.53, "a": 3.002}, "minus_measured": {"volume": 0.14, "a": 0.01}, "volume_above_measured_percent": 1.0, "magnetic_order": "none"}, {"method": "PBE+D3", "program": "our DFT code", "values": {"volume": 13.14, "a": 2.973}, "minus_measured": {"volume": -0.25, "a": -0.019}, "volume_above_measured_percent": -1.9, "magnetic_order": "none", "vCPU_hours": 0.024, "longest_run": "Our DFT code, PBE+D3 relaxation (2 atoms, 8,788 k-points, 4 steps): 4 s on 4 vCPUs (AMD EPYC)"}, {"method": "rev-vdW-DF2", "program": "VASP 6.6.1", "values": {"volume": 13.38, "a": 2.991}, "minus_measured": {"volume": -0.01, "a": -0.001}, "volume_above_measured_percent": -0.1, "magnetic_order": "none"}, {"method": "revPBE+D3", "program": "our DFT code", "values": {"volume": 12.94, "a": 2.958}, "minus_measured": {"volume": -0.45, "a": -0.034}, "volume_above_measured_percent": -3.4, "magnetic_order": "none", "vCPU_hours": 0.043, "longest_run": "Our DFT code, revPBE+D3 single point (4 atoms, 1,024 k-points, spin-polarised, light settings): 7 s on 4 vCPUs (Intel Xeon)"}, {"method": "rVV10", "program": "VASP 6.6.1", "values": {"volume": 13.78, "a": 3.021}, "minus_measured": {"volume": 0.39, "a": 0.029}, "volume_above_measured_percent": 2.9, "magnetic_order": "none"}, {"method": "vdW-DF-cx", "program": "VASP 6.6.1", "values": {"volume": 13.26, "a": 2.982}, "minus_measured": {"volume": -0.13, "a": -0.01}, "volume_above_measured_percent": -0.9, "magnetic_order": "none"}, {"method": "vdW-DF2", "program": "VASP 6.6.1", "values": {"volume": 14.28, "a": 3.057}, "minus_measured": {"volume": 0.89, "a": 0.065}, "volume_above_measured_percent": 6.7, "magnetic_order": "none"}, {"method": "vdW-DF3-opt2", "program": "VASP 6.6.1", "values": {"volume": 13.34, "a": 2.988}, "minus_measured": {"volume": -0.05, "a": -0.004}, "volume_above_measured_percent": -0.4, "magnetic_order": "none"}], "meta-GGAs": [{"method": "LAK", "program": "VASP 6.6.1", "values": {"volume": 13.58, "a": 3.006}, "minus_measured": {"volume": 0.19, "a": 0.014}, "volume_above_measured_percent": 1.4, "magnetic_order": "none"}, {"method": "MS2", "program": "VASP 6.6.1", "values": {"volume": 13.22, "a": 2.979}, "minus_measured": {"volume": -0.17, "a": -0.013}, "volume_above_measured_percent": -1.3, "magnetic_order": "none"}, {"method": "OFR2", "program": "VASP 6.6.1", "values": {"volume": 13.2, "a": 2.977}, "minus_measured": {"volume": -0.19, "a": -0.015}, "volume_above_measured_percent": -1.4, "magnetic_order": "none"}, {"method": "revTPSS", "program": "VASP 6.6.1", "values": {"volume": 13.22, "a": 2.979}, "minus_measured": {"volume": -0.17, "a": -0.013}, "volume_above_measured_percent": -1.3, "magnetic_order": "none"}, {"method": "r²SCAN", "program": "our DFT code", "values": {"volume": 13.26, "a": 2.982}, "minus_measured": {"volume": -0.13, "a": -0.01}, "volume_above_measured_percent": -1.0, "magnetic_order": "none", "vCPU_hours": 0.078, "longest_run": "Our DFT code, r²SCAN relaxation (2 atoms, 8,788 k-points, 3 steps): 16 s on 4 vCPUs (Intel Xeon)"}, {"method": "r²SCAN", "program": "VASP 6.6.1", "values": {"volume": 13.24, "a": 2.981}, "minus_measured": {"volume": -0.15, "a": -0.011}, "volume_above_measured_percent": -1.1, "magnetic_order": "none"}, {"method": "r²SCAN", "program": "ABINIT 10.8.3", "values": {"volume": 13.32, "a": 2.986}, "minus_measured": {"volume": -0.07, "a": -0.006}, "volume_above_measured_percent": -0.6, "magnetic_order": "none"}, {"method": "r²SCAN+D3", "program": "our DFT code", "values": {"volume": 13.08, "a": 2.969}, "minus_measured": {"volume": -0.31, "a": -0.023}, "volume_above_measured_percent": -2.3, "magnetic_order": "none", "vCPU_hours": 0.088, "longest_run": "Our DFT code, r²SCAN+D3 relaxation (2 atoms, 8,788 k-points, 4 steps): 16 s on 4 vCPUs (Intel Xeon)"}, {"method": "r²SCAN+D4", "program": "our DFT code", "values": {"volume": 13.16, "a": 2.975}, "minus_measured": {"volume": -0.23, "a": -0.017}, "volume_above_measured_percent": -1.7, "magnetic_order": "none", "vCPU_hours": 0.082, "longest_run": "Our DFT code, r²SCAN+D4 relaxation (2 atoms, 8,788 k-points, 4 steps): 13 s on 4 vCPUs (AMD EPYC)"}, {"method": "r²SCAN+rVV10", "program": "our DFT code", "values": {"volume": 13.18, "a": 2.976}, "minus_measured": {"volume": -0.21, "a": -0.016}, "volume_above_measured_percent": -1.6, "magnetic_order": "none", "vCPU_hours": 0.11, "longest_run": "Our DFT code, r²SCAN+rVV10 single point (4 atoms, 1,024 k-points, spin-polarised, light settings): 17 s on 4 vCPUs (Intel Xeon)"}, {"method": "r²SCAN-L", "program": "VASP 6.6.1", "values": {"volume": 13.39, "a": 2.992}, "minus_measured": {"volume": 0.0, "a": 0.0}, "volume_above_measured_percent": 0.0, "magnetic_order": "none"}, {"method": "SCAN", "program": "VASP 6.6.1", "values": {"volume": 13.05, "a": 2.966}, "minus_measured": {"volume": -0.34, "a": -0.026}, "volume_above_measured_percent": -2.6, "magnetic_order": "none"}, {"method": "r²SCAN, at 300 K with vibrations", "program": "Our DFT code; the learned potential PET-OMAD; the learned potential PET-MAD; the learned potential PET-OMat", "structure_from": "r²SCAN", "calculation": "quasi-harmonic phonons", "notes": ["Learned potentials only chose its wavevectors and screened its stability."], "values": {"volume": 13.38}, "details": {"volume": "and 13.26 without them"}, "minus_measured": {"volume": -0.01}, "vCPU_hours": 0.46, "longest_run": "Our DFT code, r²SCAN single point (8 atoms, 256 k-points): 36 s on 4 vCPUs (AMD EPYC)"}], "hybrid functionals": [{"method": "B3LYP", "program": "our DFT code", "values": {"volume": 13.52, "a": 3.002}, "minus_measured": {"volume": 0.13, "a": 0.01}, "volume_above_measured_percent": 1.0, "magnetic_order": "none", "vCPU_hours": 2.4, "longest_run": "Our DFT code, B3LYP relaxation (2 atoms, 13×13×13 k-mesh, spin-polarised, 4 steps): 3.4 min on 16 vCPUs (AMD EPYC)"}, {"method": "HSE06", "program": "our DFT code", "values": {"volume": 13.13, "a": 2.972}, "minus_measured": {"volume": -0.26, "a": -0.02}, "volume_above_measured_percent": -2.0, "magnetic_order": "ferromagnetic", "vCPU_hours": 1.8, "longest_run": "Our DFT code, HSE06 relaxation (2 atoms, 13×13×13 k-mesh, spin-polarised, 4 steps): 2.9 min on 16 vCPUs (AMD EPYC)"}, {"method": "HSE06", "program": "VASP 6.6.1", "values": {"volume": 13.1, "a": 2.97}, "minus_measured": {"volume": -0.29, "a": -0.022}, "volume_above_measured_percent": -2.1, "magnetic_order": "none"}, {"method": "HSE06+D3", "program": "our DFT code", "values": {"volume": 12.64, "a": 2.935}, "minus_measured": {"volume": -0.75, "a": -0.057}, "volume_above_measured_percent": -5.6, "magnetic_order": "ferromagnetic", "vCPU_hours": 3.1, "longest_run": "Our DFT code, HSE06+D3 relaxation (2 atoms, 13×13×13 k-mesh, spin-polarised, 5 steps): 6.1 min on 16 vCPUs (AMD EPYC)"}, {"method": "HSEsol", "program": "our DFT code", "values": {"volume": 12.91, "a": 2.955}, "minus_measured": {"volume": -0.48, "a": -0.037}, "volume_above_measured_percent": -3.6, "magnetic_order": "ferromagnetic", "vCPU_hours": 2.0, "longest_run": "Our DFT code, HSEsol relaxation (2 atoms, 13×13×13 k-mesh, spin-polarised, 4 steps): 4.0 min on 16 vCPUs (AMD EPYC)"}, {"method": "PBE0", "program": "our DFT code", "values": {"volume": 13.13, "a": 2.972}, "minus_measured": {"volume": -0.26, "a": -0.02}, "volume_above_measured_percent": -2.0, "magnetic_order": "ferromagnetic", "vCPU_hours": 1.7, "longest_run": "Our DFT code, PBE0 relaxation (2 atoms, 13×13×13 k-mesh, spin-polarised, 4 steps): 2.3 min on 16 vCPUs (AMD EPYC)"}, {"method": "r²SCAN0", "program": "our DFT code", "values": {"volume": 12.96, "a": 2.959}, "minus_measured": {"volume": -0.43, "a": -0.033}, "volume_above_measured_percent": -3.2, "magnetic_order": "ferromagnetic", "vCPU_hours": 2.1, "longest_run": "Our DFT code, r²SCAN0 relaxation (2 atoms, 13×13×13 k-mesh, spin-polarised, 4 steps): 2.4 min on 16 vCPUs (AMD EPYC)"}, {"method": "r²SCANh", "program": "our DFT code", "values": {"volume": 13.13, "a": 2.972}, "minus_measured": {"volume": -0.26, "a": -0.02}, "volume_above_measured_percent": -2.0, "magnetic_order": "none", "vCPU_hours": 1.6, "longest_run": "Our DFT code, r²SCANh relaxation (2 atoms, 13×13×13 k-mesh, spin-polarised, 4 steps): 2.1 min on 16 vCPUs (AMD EPYC)"}]}, "without_a_value": [{"methods": ["AFQMC on the volume, on r²SCAN in our DFT code"], "why": "Our set-up doesn't run it: As it's set up here, AFQMC walks closed shells at one k-point, so it takes only an insulator without moments, and this crystal isn't one."}]}